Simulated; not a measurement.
{"formula": "CuI", "space_group": "F-43m", "property": "heat capacity and entropy", "units": {"heat capacity": "J/(K·mol of atoms)", "standard entropy": "J/(K·mol of atoms)"}, "notes": ["A measured heat capacity is at constant pressure, and so tends to lie above one at constant volume. It also includes any share of the spins and of the conduction electrons.", "A measured entropy includes any share of the spins and of the conduction electrons, and what expansion adds, which a value at a fixed volume leaves out.", "The starting structure is a measured one from the Crystallography Open Database, with 2 atoms in the primitive cell.", "A method without structure_from relaxed the crystal itself. Its time sums all of its runs on this crystal, with any search of magnetic orders. A method with structure_from starts from that ground state, whose runs its time leaves out, and so does one with relaxed_again_from, which then relaxes the crystal by its own method. Runs on elements and free atoms, which many crystals share, are mostly left out too. Machines differ, so like runs' times can differ severalfold. K-points are counted before symmetry."], "measured": [{"quantity": "heat capacity", "value": 27.05, "conditions": "at 298 K", "source": "quoted by the CRC Handbook of Chemistry and Physics, 2000"}, {"quantity": "standard entropy", "value": 48.35, "conditions": "at 298 K", "source": "quoted by the CRC Handbook of Chemistry and Physics, 2000"}], "calculated": {"learned potentials": [{"method": "PET-MAD", "program": "the learned potential PET-MAD", "relaxed_again_from": "r²SCAN+rVV10", "calculation": "harmonic phonons in a learned potential", "qualified_as": {"heat capacity": "harmonic, at constant volume, on a structure that the potential relaxed and DFT didn't, at 298 K", "standard entropy": "harmonic, on a structure that the potential relaxed and DFT didn't, at 298 K"}, "values": {"heat capacity": 24.3, "standard entropy": 44.4}, "minus_measured": {"heat capacity": -2.8, "standard entropy": -4.0}, "vCPU_hours": 0.026, "longest_run": "phonopy, phonon spectrum and thermal properties from given force constants (2 atoms): 2 s on 4 vCPUs (AMD EPYC)"}, {"method": "PET-MAD, quasi-harmonic to first order, at constant pressure, on a structure that the potential relaxed and DFT didn't, at 300 K", "program": "the learned potential PET-MAD", "relaxed_again_from": "r²SCAN+rVV10", "calculation": "quasi-harmonic phonons in a learned potential", "values": {"heat capacity": 24.9}, "minus_measured": {"heat capacity": -2.2}, "vCPU_hours": 0.046, "longest_run": "The learned potential PET-MAD, relaxation, and quasi-harmonic phonons in supercells (2-atom unit cell): 28 s on 4 vCPUs (AMD EPYC)"}, {"method": "PET-OMAD", "program": "the learned potential PET-OMAD", "relaxed_again_from": "r²SCAN+rVV10", "calculation": "harmonic phonons in a learned potential", "qualified_as": {"heat capacity": "harmonic, at constant volume, on a structure that the potential relaxed and DFT didn't, at 298 K", "standard entropy": "harmonic, on a structure that the potential relaxed and DFT didn't, at 298 K"}, "values": {"heat capacity": 24.3, "standard entropy": 44.9}, "minus_measured": {"heat capacity": -2.8, "standard entropy": -3.5}, "vCPU_hours": 0.018, "longest_run": "phonopy, phonon dispersion from given force constants (2 atoms): 2 s on 4 vCPUs (AMD EPYC)"}, {"method": "PET-OMAD, quasi-harmonic to first order, at constant pressure, on a structure that the potential relaxed and DFT didn't, at 300 K", "program": "the learned potential PET-OMAD", "relaxed_again_from": "r²SCAN+rVV10", "calculation": "quasi-harmonic phonons in a learned potential", "values": {"heat capacity": 24.6}, "minus_measured": {"heat capacity": -2.4}, "vCPU_hours": 0.033, "longest_run": "The learned potential PET-OMAD, relaxation, and quasi-harmonic phonons in supercells (2-atom unit cell): 21 s on 4 vCPUs (AMD EPYC)"}, {"method": "PET-OMat", "program": "the learned potential PET-OMat", "relaxed_again_from": "r²SCAN+rVV10", "calculation": "harmonic phonons in a learned potential", "qualified_as": {"heat capacity": "harmonic, at constant volume, on a structure that the potential relaxed and DFT didn't, at 298 K", "standard entropy": "harmonic, on a structure that the potential relaxed and DFT didn't, at 298 K"}, "values": {"heat capacity": 24.4, "standard entropy": 48.1}, "minus_measured": {"heat capacity": -2.7, "standard entropy": -0.2}, "vCPU_hours": 0.02, "longest_run": "phonopy, phonon spectrum and thermal properties from given force constants (2 atoms): 2 s on 4 vCPUs (AMD EPYC)"}, {"method": "PET-OMat, quasi-harmonic to first order, at constant pressure, on a structure that the potential relaxed and DFT didn't, at 300 K", "program": "the learned potential PET-OMat", "relaxed_again_from": "r²SCAN+rVV10", "calculation": "quasi-harmonic phonons in a learned potential", "values": {"heat capacity": 24.7}, "minus_measured": {"heat capacity": -2.4}, "vCPU_hours": 0.031, "longest_run": "The learned potential PET-OMat, relaxation, and quasi-harmonic phonons in supercells (2-atom unit cell): 20 s on 4 vCPUs (AMD EPYC)"}], "GGAs": [{"method": "PBEsol, quasi-harmonic to first order, at constant pressure, with the electrons' part, if any, at 300 K, on the crystal relaxed again in that", "program": "The DFT code; the learned potential PET-OMAD; the learned potential PET-MAD; the learned potential PET-OMat", "relaxed_again_from": "r²SCAN+rVV10", "calculation": "quasi-harmonic phonons", "notes": ["Learned potentials only chose its wavevectors and screened its stability."], "values": {"heat capacity": 24.7}, "minus_measured": {"heat capacity": -2.4}, "vCPU_hours": 3.0, "longest_run": "PBEsol single point (12 atoms, 72 k-points): 2.0 min on 4 vCPUs (Intel Xeon)"}], "meta-GGAs": [{"method": "r²SCAN+rVV10, quasi-harmonic to first order, at constant pressure, with the electrons' part, if any, at 300 K", "program": "The DFT code; the learned potential PET-OMAD; the learned potential PET-MAD; the learned potential PET-OMat", "structure_from": "r²SCAN+rVV10", "calculation": "quasi-harmonic phonons", "notes": ["Learned potentials only chose its wavevectors and screened its stability."], "values": {"heat capacity": 24.8}, "minus_measured": {"heat capacity": -2.2}, "vCPU_hours": 28, "longest_run": "r²SCAN+rVV10 single point (8 atoms, 120 k-points): 6.6 min on 4 vCPUs (Intel Xeon)"}]}}